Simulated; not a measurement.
{"formula": "Sb2Te3", "space_group": "R-3m", "property": "sound and Debye temperature", "units": {"longitudinal speed of sound": "km/s", "transverse speed of sound": "km/s", "Debye temperature": "K"}, "notes": ["The starting structure is a measured one from the Crystallography Open Database, with 5 atoms in the primitive cell.", "A method without structure_from relaxed the crystal itself. Its time sums all of its runs on this crystal, with any search of magnetic orders. A method with structure_from starts from that ground state, whose runs its time leaves out, and so does one with relaxed_again_from, which then relaxes the crystal by its own method. Runs on elements and free atoms, which many crystals share, are mostly left out too. Machines differ, so like runs' times can differ severalfold. K-points are counted before symmetry."], "measured": [{"quantity": "longitudinal speed of sound", "value": 2.95, "conditions": "at 300 K, by resonant ultrasound spectroscopy, on a polycrystal", "source": "Peng, thesis, 2021"}, {"quantity": "transverse speed of sound", "value": 1.75, "conditions": "at 300 K, by resonant ultrasound spectroscopy, on a polycrystal", "source": "Peng, thesis, 2021"}, {"quantity": "Debye temperature", "value": 160, "source": "quoted by Chen et al., arXiv:1112.1608, 2011"}], "calculated": {"the local density approximation": [{"method": "LDA, from the elastic constants", "program": "our DFT code", "structure_from": "LDA", "calculation": "Christoffel's equation for sound", "notes": ["LDA has no long-range dispersion forces, so any speed that rests on contacts between neutral layers, chains or molecules is unsure."], "values": {"longitudinal speed of sound": 3.45, "transverse speed of sound": 2.02, "Debye temperature": 204}, "minus_measured": {"longitudinal speed of sound": 0.5, "transverse speed of sound": 0.27, "Debye temperature": 44}, "vCPU_hours": 3.1, "longest_run": "Our DFT code, LDA relaxation in a fixed cell for the elastic constants (5 atoms, 16×16×16 k-mesh, 4 steps): 3.0 min on 16 vCPUs (Intel Xeon)"}], "GGAs": [{"method": "PBE, from the elastic constants", "program": "our DFT code", "structure_from": "PBE", "calculation": "Christoffel's equation for sound", "notes": ["PBE has no long-range dispersion forces, so any speed that rests on contacts between neutral layers, chains or molecules is unsure."], "values": {"longitudinal speed of sound": 2.32, "transverse speed of sound": 1.42, "Debye temperature": 131}, "minus_measured": {"longitudinal speed of sound": -0.63, "transverse speed of sound": -0.33, "Debye temperature": -29}, "vCPU_hours": 3.4, "longest_run": "Our DFT code, PBE relaxation in a fixed cell for the elastic constants (5 atoms, 16×16×16 k-mesh, 6 steps): 5.7 min on 16 vCPUs (Intel Xeon)"}, {"method": "PBEsol, from the elastic constants", "program": "our DFT code", "structure_from": "PBEsol", "calculation": "Christoffel's equation for sound", "notes": ["PBEsol has no long-range dispersion forces, so any speed that rests on contacts between neutral layers, chains or molecules is unsure."], "values": {"longitudinal speed of sound": 3.26, "transverse speed of sound": 1.92, "Debye temperature": 193}, "minus_measured": {"longitudinal speed of sound": 0.31, "transverse speed of sound": 0.17, "Debye temperature": 33}, "vCPU_hours": 2.9, "longest_run": "Our DFT code, PBEsol relaxation in a fixed cell for the elastic constants (5 atoms, 16×16×16 k-mesh, 4 steps): 4.2 min on 16 vCPUs (Intel Xeon)"}], "GGAs with dispersion forces": [{"method": "optB86b-vdW, from the elastic constants", "program": "VASP 6.6.1", "structure_from": "optB86b-vdW", "calculation": "Christoffel's equation for sound", "values": {"longitudinal speed of sound": 3.18, "transverse speed of sound": 1.86, "Debye temperature": 184}, "minus_measured": {"longitudinal speed of sound": 0.23, "transverse speed of sound": 0.11, "Debye temperature": 24}}, {"method": "PBE+D3, from the elastic constants", "program": "our DFT code", "structure_from": "PBE+D3", "calculation": "Christoffel's equation for sound", "values": {"longitudinal speed of sound": 3.33, "transverse speed of sound": 1.96, "Debye temperature": 196}, "minus_measured": {"longitudinal speed of sound": 0.38, "transverse speed of sound": 0.21, "Debye temperature": 36}, "vCPU_hours": 2.8, "longest_run": "Our DFT code, PBE+D3 relaxation in a fixed cell for the elastic constants (5 atoms, 16×16×16 k-mesh, 4 steps): 4.5 min on 16 vCPUs (Intel Xeon)"}, {"method": "rev-vdW-DF2, from the elastic constants", "program": "VASP 6.6.1", "structure_from": "rev-vdW-DF2", "calculation": "Christoffel's equation for sound", "values": {"longitudinal speed of sound": 3.17, "transverse speed of sound": 1.86, "Debye temperature": 184}, "minus_measured": {"longitudinal speed of sound": 0.22, "transverse speed of sound": 0.11, "Debye temperature": 24}}, {"method": "revPBE+D3, from the elastic constants", "program": "our DFT code", "structure_from": "revPBE+D3", "calculation": "Christoffel's equation for sound", "values": {"longitudinal speed of sound": 3.52, "transverse speed of sound": 2.08, "Debye temperature": 207}, "minus_measured": {"longitudinal speed of sound": 0.57, "transverse speed of sound": 0.33, "Debye temperature": 47}, "vCPU_hours": 3.1, "longest_run": "Our DFT code, revPBE+D3 relaxation in a fixed cell for the elastic constants (5 atoms, 16×16×16 k-mesh, 5 steps): 4.5 min on 16 vCPUs (Intel Xeon)"}, {"method": "rVV10, from the elastic constants", "program": "VASP 6.6.1", "structure_from": "rVV10", "calculation": "Christoffel's equation for sound", "values": {"longitudinal speed of sound": 3.19, "transverse speed of sound": 1.83, "Debye temperature": 180}, "minus_measured": {"longitudinal speed of sound": 0.24, "transverse speed of sound": 0.08, "Debye temperature": 20}}, {"method": "vdW-DF-cx, from the elastic constants", "program": "VASP 6.6.1", "structure_from": "vdW-DF-cx", "calculation": "Christoffel's equation for sound", "values": {"longitudinal speed of sound": 3.3, "transverse speed of sound": 1.93, "Debye temperature": 192}, "minus_measured": {"longitudinal speed of sound": 0.35, "transverse speed of sound": 0.18, "Debye temperature": 32}}, {"method": "vdW-DF2, from the elastic constants", "program": "VASP 6.6.1", "structure_from": "vdW-DF2", "calculation": "Christoffel's equation for sound", "values": {"longitudinal speed of sound": 2.63, "transverse speed of sound": 1.52, "Debye temperature": 143}, "minus_measured": {"longitudinal speed of sound": -0.32, "transverse speed of sound": -0.23, "Debye temperature": -17}}, {"method": "vdW-DF3-opt2, from the elastic constants", "program": "VASP 6.6.1", "structure_from": "vdW-DF3-opt2", "calculation": "Christoffel's equation for sound", "values": {"longitudinal speed of sound": 3.23, "transverse speed of sound": 1.89, "Debye temperature": 187}, "minus_measured": {"longitudinal speed of sound": 0.28, "transverse speed of sound": 0.14, "Debye temperature": 27}}], "meta-GGAs": [{"method": "r²SCAN+D3, from the elastic constants", "program": "our DFT code", "structure_from": "r²SCAN+D3", "calculation": "Christoffel's equation for sound", "values": {"longitudinal speed of sound": 3.01, "transverse speed of sound": 1.78, "Debye temperature": 177}, "minus_measured": {"longitudinal speed of sound": 0.06, "transverse speed of sound": 0.03, "Debye temperature": 17}, "vCPU_hours": 4.8, "longest_run": "Our DFT code, r²SCAN+D3 relaxation in a fixed cell for the elastic constants (5 atoms, 16×16×16 k-mesh, 5 steps): 5.0 min on 16 vCPUs (Intel Xeon)"}, {"method": "r²SCAN+D4, from the elastic constants", "program": "our DFT code", "structure_from": "r²SCAN+D4", "calculation": "Christoffel's equation for sound", "values": {"longitudinal speed of sound": 2.91, "transverse speed of sound": 1.73, "Debye temperature": 171}, "minus_measured": {"longitudinal speed of sound": -0.04, "transverse speed of sound": -0.02, "Debye temperature": 11}, "vCPU_hours": 9.6, "longest_run": "Our DFT code, r²SCAN+D4 relaxation in a fixed cell for the elastic constants (5 atoms, 16×16×16 k-mesh, 5 steps): 17 min on 16 vCPUs (Intel Xeon)"}, {"method": "r²SCAN+rVV10, from the elastic constants", "program": "our DFT code", "structure_from": "r²SCAN+rVV10", "calculation": "Christoffel's equation for sound", "values": {"longitudinal speed of sound": 3.02, "transverse speed of sound": 1.79, "Debye temperature": 177}, "minus_measured": {"longitudinal speed of sound": 0.07, "transverse speed of sound": 0.04, "Debye temperature": 17}, "vCPU_hours": 6.5, "longest_run": "Our DFT code, r²SCAN+rVV10 relaxation in a fixed cell for the elastic constants (5 atoms, 16×16×16 k-mesh, 5 steps): 7.8 min on 16 vCPUs (Intel Xeon)"}, {"method": "r²SCAN, from the elastic constants", "program": "our DFT code", "structure_from": "r²SCAN", "calculation": "Christoffel's equation for sound", "notes": ["r²SCAN has no long-range dispersion forces, so any speed that rests on contacts between neutral layers, chains or molecules is unsure."], "values": {"longitudinal speed of sound": 2.59, "transverse speed of sound": 1.55, "Debye temperature": 147}, "minus_measured": {"longitudinal speed of sound": -0.36, "transverse speed of sound": -0.2, "Debye temperature": -13}, "vCPU_hours": 3.2, "longest_run": "Our DFT code, r²SCAN relaxation in a fixed cell for the elastic constants (5 atoms, 16×16×16 k-mesh, 3 steps): 3.2 min on 16 vCPUs (Intel Xeon)"}], "hybrid functionals": [{"method": "HSE06+D3, from the polycrystal's moduli", "program": "our DFT code", "structure_from": "HSE06+D3", "calculation": "small strains in HSE06", "notes": ["Our DFT code strained the relaxed crystal in HSE06+D3. Its stresses are corrected for a coarse k-mesh by runs of r²SCAN+rVV10."], "caution": "Some of these results are doubtful; see the notes after them.", "values": {"Debye temperature": 220}, "minus_measured": {"Debye temperature": 60}, "vCPU_hours": 14, "longest_run": "Our DFT code, HSE06+D3 relaxation in a fixed cell for the elastic constants (5 atoms, 100 k-points, 5 steps): 11 min on 16 vCPUs (Intel Xeon)", "notes_on_the_results": {"notes": ["r²SCAN has next to no gap there, so that correction is rough.", "With 144 k-points on the coarse mesh in place of 100, the bulk and shear moduli are 43.1 and 30.3 GPa, and single strains' stiffnesses move by up to 4%."]}}, {"method": "HSEsol, from the polycrystal's moduli", "program": "our DFT code", "structure_from": "HSEsol", "calculation": "small strains in a hybrid", "notes": ["Our DFT code strained the relaxed crystal in HSEsol. Its stresses are corrected for a coarse k-mesh by runs of r²SCAN."], "values": {"Debye temperature": 183}, "minus_measured": {"Debye temperature": 23}, "vCPU_hours": 5.6, "longest_run": "Our DFT code, r²SCAN relaxation in a fixed cell for the elastic constants (5 atoms, 16×16×16 k-mesh, 6 steps): 4.4 min on 16 vCPUs (Intel Xeon)"}, {"method": "PBE0, from the polycrystal's moduli", "program": "our DFT code", "structure_from": "PBE0", "calculation": "small strains in a hybrid", "notes": ["Our DFT code strained the relaxed crystal in PBE0. Its stresses are corrected for a coarse k-mesh by runs of r²SCAN."], "values": {"Debye temperature": 132}, "minus_measured": {"Debye temperature": -28}, "vCPU_hours": 2.7, "longest_run": "Our DFT code, PBE0 relaxation in a fixed cell for the elastic constants (5 atoms, 50 k-points, 3 steps): 2.7 min on 16 vCPUs (Intel Xeon)"}, {"method": "r²SCAN0, from the polycrystal's moduli", "program": "our DFT code", "structure_from": "r²SCAN0", "calculation": "small strains in a hybrid", "notes": ["Our DFT code strained the relaxed crystal in r²SCAN0. Its stresses are corrected for a coarse k-mesh by runs of r²SCAN."], "values": {"Debye temperature": 148}, "minus_measured": {"Debye temperature": -12}, "vCPU_hours": 3.0, "longest_run": "Our DFT code, r²SCAN0 relaxation in a fixed cell for the elastic constants (5 atoms, 50 k-points, 2 steps): 3.1 min on 16 vCPUs (Intel Xeon)"}, {"method": "r²SCANh, from the polycrystal's moduli", "program": "our DFT code", "structure_from": "r²SCANh", "calculation": "small strains in a hybrid", "notes": ["Our DFT code strained the relaxed crystal in r²SCANh. Its stresses are corrected for a coarse k-mesh by runs of r²SCAN."], "values": {"Debye temperature": 148}, "minus_measured": {"Debye temperature": -12}, "vCPU_hours": 3.7, "longest_run": "Our DFT code, r²SCANh relaxation in a fixed cell for the elastic constants (5 atoms, 50 k-points, 3 steps): 3.4 min on 16 vCPUs (AMD EPYC)"}]}, "without_a_value": [{"methods": ["Christoffel's equation for sound, on RPBE in our DFT code"], "why": "It ran, and gave no value of this that we count. Its report says: Hill's mean would give a bulk modulus of 6.8 GPa and a shear modulus of 4.4 GPa. Those may be far off, and don't count as results, since the strain ε₄ costs too little to tell whether the crystal is mechanically stable."}, {"methods": ["Christoffel's equation for sound, on revPBE in our DFT code"], "why": "It ran, and gave no value of this that we count. Its report says: Hill's mean would give a bulk modulus of 5.7 GPa and a shear modulus of 4.1 GPa. Those may be far off, and don't count as results, since the strain ε₃ costs too little to tell whether the crystal is mechanically stable."}, {"methods": ["Christoffel's equation for sound, on BLYP in our DFT code"], "why": "It ran, and gave no value of this that we count. Its report says: Hill's mean would give a bulk modulus of 4.6 GPa and a shear modulus of 3.5 GPa. Those may be far off, and don't count as results, since the strain ε₃ costs too little to tell whether the crystal is mechanically stable."}, {"methods": ["Christoffel's equation for sound, on AM05 in VASP", "Christoffel's equation for sound, on revTPSS in VASP"], "why": "It ran, and gave no value of this that we count. Its report says: No moduli are given, since the strain ε₃ costs too little to tell whether the crystal is mechanically stable."}, {"methods": ["Christoffel's equation for sound, on LAK in VASP"], "why": "It ran, and gave no value of this that we count. Its report says: Sound, from the elastic constants by VASP's LAK: not settled. Two cells with opposite strains lie on average 0.14 meV per atom lower than they would if their stress were linear in the strain, so the stresses give no reliable elastic constants. That happens where the atoms are about to shift off their places, and any strain of that kind tips them."}, {"methods": ["small strains in a hybrid, on B3LYP in our DFT code"], "why": "It ran, and gave no value of this that we count. Its report says: Hill's mean would give a bulk modulus of 6.0 GPa and a shear modulus of 4.2 GPa. Those may be far off, and don't count as results, since the strain ε₃ costs too little to tell whether the crystal is mechanically stable."}]}